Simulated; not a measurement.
{"formula": "Dy", "space_group": "P6_3/mmc", "property": "cell", "units": {"volume": "Å³ per atom", "a": "Å", "c": "Å"}, "notes": ["The measured volume is a single paper's, mostly at room temperature, and other papers' can differ from it by 1 or 2%.", "A calculated cell leaves out zero-point and thermal expansion, unless its method names them.", "The starting structure is a measured one from the Crystallography Open Database, with 2 atoms in the primitive cell.", "Our PAW files hold the 4f electrons of Dy in the core, as those of a trivalent ion, so its 4f moments and levels are left out unless a method treats that shell by name.", "Each ground state has the lowest of a few collinear magnetic orders, which needn't be the real crystal's.", "A method without structure_from relaxed the crystal itself. Its time sums all of its runs on this crystal, with any search of magnetic orders. A method with structure_from starts from that ground state, whose runs its time leaves out, and so does one with relaxed_again_from, which then relaxes the crystal by its own method. Runs on elements and free atoms, which many crystals share, are mostly left out too. Machines differ, so like runs' times can differ severalfold. K-points are counted before symmetry."], "measured": [{"quantity": "volume", "value": 31.51, "conditions": "at an unlisted temperature", "source": "Spedding et al., Acta Crystallographica, 1956; COD 9010993"}, {"quantity": "a", "value": 3.59, "conditions": "at an unlisted temperature", "source": "Spedding et al., Acta Crystallographica, 1956; COD 9010993"}, {"quantity": "c", "value": 5.647, "conditions": "at an unlisted temperature", "source": "Spedding et al., Acta Crystallographica, 1956; COD 9010993"}], "calculated": {"the local density approximation": [{"method": "LDA", "program": "our DFT code", "values": {"volume": 28.35, "a": 3.465, "c": 5.455}, "minus_measured": {"volume": -3.16, "a": -0.125, "c": -0.192}, "volume_above_measured_percent": -10.0, "magnetic_order": "none", "vCPU_hours": 0.064, "longest_run": "Our DFT code, LDA relaxation (2 atoms, 4,332 k-points, 6 steps): 13 s on 4 vCPUs (AMD EPYC)"}], "GGAs": [{"method": "AM05", "program": "VASP 6.6.1", "values": {"volume": 30.38, "a": 3.555, "c": 5.55}, "minus_measured": {"volume": -1.13, "a": -0.035, "c": -0.097}, "volume_above_measured_percent": -3.6, "magnetic_order": "none"}, {"method": "BLYP", "program": "our DFT code", "values": {"volume": 32.87, "a": 3.654, "c": 5.685}, "minus_measured": {"volume": 1.36, "a": 0.064, "c": 0.038}, "volume_above_measured_percent": 4.3, "magnetic_order": "none", "vCPU_hours": 0.059, "longest_run": "Our DFT code, BLYP relaxation (2 atoms, 1,764 k-points, 7 steps): 10 s on 4 vCPUs (AMD EPYC)"}, {"method": "PBE", "program": "our DFT code", "values": {"volume": 31.94, "a": 3.619, "c": 5.631}, "minus_measured": {"volume": 0.43, "a": 0.029, "c": -0.016}, "volume_above_measured_percent": 1.4, "magnetic_order": "none", "vCPU_hours": 0.063, "longest_run": "Our DFT code, PBE single point (4 atoms, 576 k-points, spin-polarised, light settings): 13 s on 4 vCPUs (Intel Xeon)"}, {"method": "PBEsol", "program": "our DFT code", "values": {"volume": 30.02, "a": 3.54, "c": 5.533}, "minus_measured": {"volume": -1.49, "a": -0.05, "c": -0.114}, "volume_above_measured_percent": -4.7, "magnetic_order": "none", "vCPU_hours": 0.061, "longest_run": "Our DFT code, PBEsol single point (4 atoms, 576 k-points, spin-polarised, light settings): 11 s on 4 vCPUs (AMD EPYC)"}, {"method": "revPBE", "program": "our DFT code", "values": {"volume": 33.0, "a": 3.661, "c": 5.685}, "minus_measured": {"volume": 1.49, "a": 0.071, "c": 0.038}, "volume_above_measured_percent": 4.7, "magnetic_order": "none", "vCPU_hours": 0.073, "longest_run": "Our DFT code, revPBE single point (4 atoms, 576 k-points, spin-polarised, light settings): 13 s on 4 vCPUs (AMD EPYC)"}, {"method": "RPBE", "program": "our DFT code", "values": {"volume": 33.4, "a": 3.676, "c": 5.707}, "minus_measured": {"volume": 1.89, "a": 0.086, "c": 0.06}, "volume_above_measured_percent": 6.0, "magnetic_order": "none", "vCPU_hours": 0.071, "longest_run": "Our DFT code, RPBE single point (4 atoms, 576 k-points, spin-polarised, light settings): 15 s on 4 vCPUs (Intel Xeon)"}], "GGAs with dispersion forces": [{"method": "BEEF-vdW", "program": "VASP 6.6.1", "values": {"volume": 31.77, "a": 3.611, "c": 5.628}, "minus_measured": {"volume": 0.26, "a": 0.021, "c": -0.019}, "volume_above_measured_percent": 0.8, "magnetic_order": "none"}, {"method": "optB86b-vdW", "program": "VASP 6.6.1", "values": {"volume": 30.46, "a": 3.558, "c": 5.556}, "minus_measured": {"volume": -1.05, "a": -0.032, "c": -0.091}, "volume_above_measured_percent": -3.3, "magnetic_order": "none"}, {"method": "optB88-vdW", "program": "VASP 6.6.1", "values": {"volume": 30.75, "a": 3.569, "c": 5.575}, "minus_measured": {"volume": -0.76, "a": -0.021, "c": -0.072}, "volume_above_measured_percent": -2.4, "magnetic_order": "none"}, {"method": "PBE+D3", "program": "our DFT code", "values": {"volume": 30.3, "a": 3.551, "c": 5.549}, "minus_measured": {"volume": -1.21, "a": -0.039, "c": -0.098}, "volume_above_measured_percent": -3.9, "magnetic_order": "none", "vCPU_hours": 0.079, "longest_run": "Our DFT code, PBE+D3 single point (4 atoms, 576 k-points, spin-polarised, light settings): 21 s on 4 vCPUs (AMD EPYC)"}, {"method": "rev-vdW-DF2", "program": "VASP 6.6.1", "values": {"volume": 30.52, "a": 3.56, "c": 5.561}, "minus_measured": {"volume": -0.99, "a": -0.03, "c": -0.086}, "volume_above_measured_percent": -3.2, "magnetic_order": "none"}, {"method": "revPBE+D3", "program": "our DFT code", "values": {"volume": 30.09, "a": 3.543, "c": 5.538}, "minus_measured": {"volume": -1.42, "a": -0.047, "c": -0.109}, "volume_above_measured_percent": -4.5, "magnetic_order": "none", "vCPU_hours": 0.086, "longest_run": "Our DFT code, revPBE+D3 single point (4 atoms, 576 k-points, spin-polarised, light settings): 21 s on 4 vCPUs (AMD EPYC)"}, {"method": "rVV10", "program": "VASP 6.6.1", "values": {"volume": 31.82, "a": 3.609, "c": 5.64}, "minus_measured": {"volume": 0.31, "a": 0.019, "c": -0.007}, "volume_above_measured_percent": 1.0, "magnetic_order": "none"}, {"method": "vdW-DF-cx", "program": "VASP 6.6.1", "values": {"volume": 30.05, "a": 3.543, "c": 5.529}, "minus_measured": {"volume": -1.46, "a": -0.047, "c": -0.118}, "volume_above_measured_percent": -4.7, "magnetic_order": "none"}, {"method": "vdW-DF2", "program": "VASP 6.6.1", "values": {"volume": 33.17, "a": 3.661, "c": 5.714}, "minus_measured": {"volume": 1.66, "a": 0.071, "c": 0.067}, "volume_above_measured_percent": 5.2, "magnetic_order": "none"}, {"method": "vdW-DF3-opt2", "program": "VASP 6.6.1", "values": {"volume": 30.28, "a": 3.551, "c": 5.546}, "minus_measured": {"volume": -1.23, "a": -0.039, "c": -0.101}, "volume_above_measured_percent": -3.9, "magnetic_order": "none"}], "meta-GGAs": [{"method": "LAK", "program": "VASP 6.6.1", "values": {"volume": 34.14, "a": 3.654, "c": 5.906}, "minus_measured": {"volume": 2.63, "a": 0.064, "c": 0.259}, "volume_above_measured_percent": 8.3, "magnetic_order": "ferromagnetic, undecided"}, {"method": "MS2", "program": "VASP 6.6.1", "values": {"volume": 30.45, "a": 3.562, "c": 5.541}, "minus_measured": {"volume": -1.06, "a": -0.028, "c": -0.106}, "volume_above_measured_percent": -3.4, "magnetic_order": "none"}, {"method": "revTPSS", "program": "VASP 6.6.1", "values": {"volume": 30.5, "a": 3.561, "c": 5.554}, "minus_measured": {"volume": -1.01, "a": -0.029, "c": -0.093}, "volume_above_measured_percent": -3.2, "magnetic_order": "none"}, {"method": "r²SCAN", "program": "our DFT code", "values": {"volume": 32.26, "a": 3.599, "c": 5.75}, "minus_measured": {"volume": 0.75, "a": 0.009, "c": 0.103}, "volume_above_measured_percent": 2.4, "magnetic_order": "ferromagnetic, undecided", "vCPU_hours": 4.6, "longest_run": "Our DFT code, r²SCAN single point (4 atoms, 576 k-points, spin-polarised, light settings): 3.9 min on 16 vCPUs (Intel Xeon)"}, {"method": "r²SCAN", "program": "VASP 6.6.1", "values": {"volume": 32.4, "a": 3.604, "c": 5.759}, "minus_measured": {"volume": 0.89, "a": 0.014, "c": 0.112}, "volume_above_measured_percent": 2.8, "magnetic_order": "ferromagnetic, undecided"}, {"method": "r²SCAN+D3", "program": "our DFT code", "values": {"volume": 31.53, "a": 3.574, "c": 5.702}, "minus_measured": {"volume": 0.02, "a": -0.016, "c": 0.055}, "volume_above_measured_percent": 0.1, "magnetic_order": "ferromagnetic, undecided", "vCPU_hours": 1.1, "longest_run": "Our DFT code, r²SCAN+D3 relaxation (4 atoms, 2,166 k-points, spin-polarised, 5 steps): 54 s on 16 vCPUs (AMD EPYC)"}, {"method": "r²SCAN+D4", "program": "our DFT code", "values": {"volume": 31.98, "a": 3.59, "c": 5.732}, "minus_measured": {"volume": 0.47, "a": 0.0, "c": 0.085}, "volume_above_measured_percent": 1.5, "magnetic_order": "ferromagnetic, undecided", "vCPU_hours": 5.4, "longest_run": "Our DFT code, r²SCAN+D4 relaxation (4 atoms, 2,166 k-points, spin-polarised, 5 steps): 4.1 min on 16 vCPUs (Intel Xeon)"}, {"method": "r²SCAN+rVV10", "program": "our DFT code", "values": {"volume": 31.65, "a": 3.578, "c": 5.709}, "minus_measured": {"volume": 0.14, "a": -0.012, "c": 0.062}, "volume_above_measured_percent": 0.4, "magnetic_order": "ferromagnetic, undecided", "vCPU_hours": 5.0, "longest_run": "Our DFT code, r²SCAN+rVV10 relaxation (4 atoms, 2,166 k-points, spin-polarised, 4 steps): 2.2 min on 16 vCPUs (Intel Xeon)"}, {"method": "SCAN", "program": "VASP 6.6.1", "values": {"volume": 31.01, "a": 3.587, "c": 5.567}, "minus_measured": {"volume": -0.5, "a": -0.003, "c": -0.08}, "volume_above_measured_percent": -1.6, "magnetic_order": "ferromagnetic, undecided"}], "hybrid functionals": [{"method": "B3LYP", "program": "our DFT code", "values": {"volume": 33.32, "a": 3.642, "c": 5.802}, "minus_measured": {"volume": 1.81, "a": 0.052, "c": 0.155}, "volume_above_measured_percent": 5.7, "magnetic_order": "ferromagnetic, undecided", "vCPU_hours": 36, "longest_run": "Our DFT code, B3LYP single point (4 atoms, 484 k-points, spin-polarised): 50 min on 16 vCPUs (Intel Xeon)"}, {"method": "HSE06", "program": "our DFT code", "values": {"volume": 32.96, "a": 3.623, "c": 5.798}, "minus_measured": {"volume": 1.45, "a": 0.033, "c": 0.151}, "volume_above_measured_percent": 4.6, "magnetic_order": "ferromagnetic, undecided", "vCPU_hours": 35, "longest_run": "Our DFT code, HSE06 relaxation (4 atoms, 484 k-points, spin-polarised, 4 steps): 43 min on 16 vCPUs (Intel Xeon)"}, {"method": "HSE06+D3", "program": "our DFT code", "values": {"volume": 30.46, "a": 3.534, "c": 5.633}, "minus_measured": {"volume": -1.05, "a": -0.056, "c": -0.014}, "volume_above_measured_percent": -3.3, "magnetic_order": "ferromagnetic, undecided", "vCPU_hours": 31, "longest_run": "Our DFT code, HSE06+D3 single point (4 atoms, 484 k-points, spin-polarised): 27 min on 16 vCPUs (Intel Xeon)"}, {"method": "HSEsol", "program": "our DFT code", "values": {"volume": 31.54, "a": 3.574, "c": 5.701}, "minus_measured": {"volume": 0.03, "a": -0.016, "c": 0.054}, "volume_above_measured_percent": 0.1, "magnetic_order": "ferromagnetic, undecided", "vCPU_hours": 27, "longest_run": "Our DFT code, HSEsol relaxation (4 atoms, 484 k-points, spin-polarised, 4 steps): 36 min on 16 vCPUs (Intel Xeon)"}, {"method": "PBE0", "program": "our DFT code", "values": {"volume": 33.11, "a": 3.62, "c": 5.834}, "minus_measured": {"volume": 1.6, "a": 0.03, "c": 0.187}, "volume_above_measured_percent": 5.1, "magnetic_order": "ferromagnetic, undecided", "vCPU_hours": 34, "longest_run": "Our DFT code, PBE0 single point (4 atoms, 484 k-points, spin-polarised): 36 min on 16 vCPUs (Intel Xeon)"}, {"method": "r²SCANh", "program": "our DFT code", "values": {"volume": 32.65, "a": 3.609, "c": 5.79}, "minus_measured": {"volume": 1.14, "a": 0.019, "c": 0.143}, "volume_above_measured_percent": 3.6, "magnetic_order": "ferromagnetic, undecided", "vCPU_hours": 28, "longest_run": "Our DFT code, r²SCANh relaxation (4 atoms, 484 k-points, spin-polarised, 4 steps): 34 min on 16 vCPUs (Intel Xeon)"}]}, "without_a_value": [{"methods": ["OFR2 in VASP"], "why": "Our set-up doesn't run it."}]}